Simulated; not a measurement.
{"formula": "KCl", "space_group": "Fm-3m", "property": "permittivity and refractive index", "units": {}, "notes": ["A static permittivity can change greatly with temperature where a phonon is soft.", "An index that is measured with visible or near-infrared light lies above its long-wavelength limit, and the more so the nearer the light is to the gap.", "The starting structure is a measured one from the Crystallography Open Database, with 2 atoms in the primitive cell.", "A method without structure_from relaxed the crystal itself. Its time sums all of its runs on this crystal, with any search of magnetic orders. A method with structure_from starts from that ground state, whose runs its time leaves out, and so does one with relaxed_again_from, which then relaxes the crystal by its own method. Runs on elements and free atoms, which many crystals share, are mostly left out too. Machines differ, so like runs' times can differ severalfold. K-points are counted before symmetry."], "measured": [{"quantity": "static permittivity", "value": 4.49, "conditions": "at 4.2 K", "source": "quoted by Li, Journal of Physical and Chemical Reference Data, 1976"}, {"quantity": "electronic permittivity", "value": 2.19, "source": "quoted by Onishi and Fu, arXiv:2406.06783, 2024"}, {"quantity": "refractive index", "value": 1.476, "conditions": "for light of 1,768 nm, at 293 K", "source": "quoted by Durvasula and Murarka, GACIAC HB-84-01, 1984"}], "calculated": {"the local density approximation": [{"method": "LDA", "program": "our DFT code", "structure_from": "LDA", "calculation": "the dielectric response", "qualified_as": {"refractive index": "of the electrons alone, at long wavelengths; not at the measured wavelength"}, "values": {"static permittivity": 4.74, "electronic permittivity": 2.51, "refractive index": 1.58}, "minus_measured": {"static permittivity": 0.25, "electronic permittivity": 0.32}, "vCPU_hours": 0.0044, "longest_run": "Our DFT code, LDA DFPT Γ-point phonons, permittivity and Born charges with their ground state (2 atoms, 6×6×6 k-mesh): 4 s on 4 vCPUs (Intel Xeon)"}], "GGAs": [{"method": "BLYP", "program": "our DFT code", "structure_from": "BLYP", "calculation": "the dielectric response", "qualified_as": {"refractive index": "of the electrons alone, at long wavelengths; not at the measured wavelength"}, "values": {"static permittivity": 5.8, "electronic permittivity": 2.23, "refractive index": 1.49}, "minus_measured": {"static permittivity": 1.31, "electronic permittivity": 0.04}, "vCPU_hours": 0.0033, "longest_run": "Our DFT code, BLYP DFPT Γ-point phonons, permittivity and Born charges with their ground state (2 atoms, 5×5×5 k-mesh): 3 s on 4 vCPUs (Intel Xeon)"}, {"method": "PBE", "program": "our DFT code", "structure_from": "PBE", "calculation": "the dielectric response", "qualified_as": {"refractive index": "of the electrons alone, at long wavelengths; not at the measured wavelength"}, "values": {"static permittivity": 5.56, "electronic permittivity": 2.28, "refractive index": 1.51}, "minus_measured": {"static permittivity": 1.07, "electronic permittivity": 0.09}, "vCPU_hours": 0.017, "longest_run": "Our DFT code, PBE DFPT Γ-point phonons, permittivity and Born charges with their ground state (2 atoms, 5×5×5 k-mesh, 6×6×6 k-mesh for the field's response in a reduced basis): 15 s on 4 vCPUs (Intel Xeon)"}, {"method": "PBEsol", "program": "our DFT code", "structure_from": "PBEsol", "calculation": "the dielectric response", "qualified_as": {"refractive index": "of the electrons alone, at long wavelengths; not at the measured wavelength"}, "values": {"static permittivity": 5.25, "electronic permittivity": 2.38, "refractive index": 1.54}, "minus_measured": {"static permittivity": 0.76, "electronic permittivity": 0.19}, "vCPU_hours": 0.017, "longest_run": "Our DFT code, PBEsol DFPT Γ-point phonons, permittivity and Born charges with their ground state (2 atoms, 5×5×5 k-mesh, 6×6×6 k-mesh for the field's response in a reduced basis): 15 s on 4 vCPUs (Intel Xeon)"}, {"method": "PBEsol", "program": "our DFT code", "structure_from": "r²SCAN+rVV10", "calculation": "the electrons' response", "qualified_as": {"electronic permittivity": "on the structure from r²SCAN+rVV10", "refractive index": "on the structure from r²SCAN+rVV10, of the electrons alone, at long wavelengths; not at the measured wavelength"}, "values": {"electronic permittivity": 2.39, "refractive index": 1.55}, "minus_measured": {"electronic permittivity": 0.2}, "vCPU_hours": 0.041, "longest_run": "Our DFT code, PBEsol DFPT permittivity and Born charges with their ground state (2 atoms, 5×5×5 k-mesh, 6×6×6 k-mesh for the field's response in a reduced basis): 36 s on 4 vCPUs (Intel Xeon)"}, {"method": "revPBE", "program": "our DFT code", "structure_from": "revPBE", "calculation": "the dielectric response", "qualified_as": {"refractive index": "of the electrons alone, at long wavelengths; not at the measured wavelength"}, "values": {"static permittivity": 6.55, "electronic permittivity": 2.17, "refractive index": 1.47}, "minus_measured": {"static permittivity": 2.06, "electronic permittivity": -0.02}, "vCPU_hours": 0.0056, "longest_run": "Our DFT code, revPBE DFPT Γ-point phonons, permittivity and Born charges with their ground state (2 atoms, 5×5×5 k-mesh): 5 s on 4 vCPUs (Intel Xeon)"}, {"method": "RPBE", "program": "our DFT code", "structure_from": "RPBE", "calculation": "the dielectric response", "qualified_as": {"refractive index": "of the electrons alone, at long wavelengths; not at the measured wavelength"}, "values": {"static permittivity": 6.57, "electronic permittivity": 2.15, "refractive index": 1.47}, "minus_measured": {"static permittivity": 2.08, "electronic permittivity": -0.04}, "vCPU_hours": 0.0089, "longest_run": "Our DFT code, RPBE DFPT Γ-point phonons, permittivity and Born charges with their ground state (2 atoms, 5×5×5 k-mesh): 8 s on 4 vCPUs (Intel Xeon)"}], "GGAs with dispersion forces": [{"method": "PBE+D3", "program": "our DFT code", "structure_from": "PBE+D3", "calculation": "the dielectric response", "qualified_as": {"refractive index": "of the electrons alone, at long wavelengths; not at the measured wavelength"}, "values": {"static permittivity": 4.97, "electronic permittivity": 2.34, "refractive index": 1.53}, "minus_measured": {"static permittivity": 0.48, "electronic permittivity": 0.15}, "vCPU_hours": 0.02, "longest_run": "Our DFT code, PBE+D3 DFPT Γ-point phonons, permittivity and Born charges with their ground state (2 atoms, 5×5×5 k-mesh, 6×6×6 k-mesh for the field's response in a reduced basis): 18 s on 4 vCPUs (Intel Xeon)"}, {"method": "revPBE+D3", "program": "our DFT code", "structure_from": "revPBE+D3", "calculation": "the dielectric response", "qualified_as": {"refractive index": "of the electrons alone, at long wavelengths; not at the measured wavelength"}, "values": {"static permittivity": 5.05, "electronic permittivity": 2.27, "refractive index": 1.51}, "minus_measured": {"static permittivity": 0.56, "electronic permittivity": 0.08}, "vCPU_hours": 0.022, "longest_run": "Our DFT code, revPBE+D3 DFPT Γ-point phonons, permittivity and Born charges with their ground state (2 atoms, 5×5×5 k-mesh): 20 s on 4 vCPUs (Intel Xeon)"}], "meta-GGAs": [{"method": "r²SCAN", "program": "our DFT code", "structure_from": "r²SCAN+rVV10", "calculation": "the dielectric response", "qualified_as": {"refractive index": "of the electrons alone, at long wavelengths; not at the measured wavelength"}, "values": {"electronic permittivity": 2.28, "refractive index": 1.51}, "minus_measured": {"electronic permittivity": 0.09}, "vCPU_hours": 0.04, "longest_run": "Our DFT code, r²SCAN+rVV10 finite-difference Γ-point phonons with their ground state (2 atoms, 5×5×5 k-mesh): 29 s on 4 vCPUs (Intel Xeon)", "time_is_shared_with": ["r²SCAN+rVV10"]}, {"method": "r²SCAN", "program": "our DFT code", "structure_from": "r²SCAN", "calculation": "the dielectric response", "qualified_as": {"refractive index": "of the electrons alone, at long wavelengths; not at the measured wavelength"}, "values": {"static permittivity": 4.72, "electronic permittivity": 2.25, "refractive index": 1.5}, "minus_measured": {"static permittivity": 0.23, "electronic permittivity": 0.06}, "vCPU_hours": 0.017, "longest_run": "Our DFT code, r²SCAN DFPT Γ-point phonons, permittivity and Born charges with their ground state (2 atoms, 5×5×5 k-mesh): 15 s on 4 vCPUs (Intel Xeon)"}, {"method": "r²SCAN", "program": "our DFT code", "structure_from": "r²SCAN+D4", "calculation": "the dielectric response", "qualified_as": {"refractive index": "of the electrons alone, at long wavelengths; not at the measured wavelength"}, "values": {"electronic permittivity": 2.26, "refractive index": 1.5}, "minus_measured": {"electronic permittivity": 0.07}, "vCPU_hours": 0.019, "longest_run": "Our DFT code, r²SCAN+D4 finite-difference Γ-point phonons with their ground state (2 atoms, 5×5×5 k-mesh): 9 s on 4 vCPUs (Intel Xeon)", "time_is_shared_with": ["r²SCAN+D4"]}, {"method": "r²SCAN+D3", "program": "our DFT code", "structure_from": "r²SCAN+D3", "calculation": "the dielectric response", "qualified_as": {"refractive index": "of the electrons alone, at long wavelengths; not at the measured wavelength"}, "values": {"static permittivity": 4.53, "electronic permittivity": 2.27, "refractive index": 1.51}, "minus_measured": {"static permittivity": 0.04, "electronic permittivity": 0.08}, "vCPU_hours": 0.019, "longest_run": "Our DFT code, r²SCAN+D3 DFPT Γ-point phonons, permittivity and Born charges with their ground state (2 atoms, 5×5×5 k-mesh): 17 s on 4 vCPUs (Intel Xeon)"}, {"method": "r²SCAN+D4", "program": "our DFT code", "structure_from": "r²SCAN+D4", "calculation": "the dielectric response", "values": {"static permittivity": 4.64}, "minus_measured": {"static permittivity": 0.15}, "vCPU_hours": 0.019, "longest_run": "Our DFT code, r²SCAN+D4 finite-difference Γ-point phonons with their ground state (2 atoms, 5×5×5 k-mesh): 9 s on 4 vCPUs (Intel Xeon)", "time_is_shared_with": ["r²SCAN"]}, {"method": "r²SCAN+rVV10", "program": "our DFT code", "structure_from": "r²SCAN+rVV10", "calculation": "the dielectric response", "values": {"static permittivity": 4.49}, "minus_measured": {"static permittivity": 0.0}, "vCPU_hours": 0.04, "longest_run": "Our DFT code, r²SCAN+rVV10 finite-difference Γ-point phonons with their ground state (2 atoms, 5×5×5 k-mesh): 29 s on 4 vCPUs (Intel Xeon)", "time_is_shared_with": ["r²SCAN"]}, {"method": "r²SCAN+rVV10", "program": "VASP 6.6.1", "structure_from": "r²SCAN+rVV10", "calculation": "the dielectric response", "qualified_as": {"refractive index": "of the electrons alone, at long wavelengths; not at the measured wavelength"}, "notes": ["VASP calculated the response to a field from finite fields, and the vibrations at Γ from displacements in r²SCAN+rVV10, for the crystal as our DFT code relaxed it."], "values": {"static permittivity": 4.43, "electronic permittivity": 2.29, "refractive index": 1.51}, "minus_measured": {"static permittivity": -0.06, "electronic permittivity": 0.1}}, {"method": "r²SCAN+rVV10 with independent particles and r²SCAN+rVV10's gap", "program": "our DFT code", "structure_from": "r²SCAN+rVV10", "calculation": "an absorption spectrum", "values": {"electronic permittivity": 2.48}, "minus_measured": {"electronic permittivity": 0.29}, "vCPU_hours": 0.021, "longest_run": "Our DFT code, r²SCAN+rVV10 single point with independent-particle optics (2 atoms, 7×7×7 k-mesh, 13 empty bands): 12 s on 4 vCPUs (Intel Xeon)", "time_is_shared_with": ["r²SCAN+rVV10 with independent particles and r²SCAN+rVV10's gap, at 589 nm", "r²SCAN+rVV10 with independent particles and r²SCAN+rVV10's gap, at long wavelengths"]}, {"method": "r²SCAN+rVV10 with independent particles and r²SCAN+rVV10's gap, at 589 nm", "program": "our DFT code", "structure_from": "r²SCAN+rVV10", "calculation": "an absorption spectrum", "qualified_as": {"refractive index": "not at the measured wavelength"}, "values": {"refractive index": 1.6}, "vCPU_hours": 0.021, "longest_run": "Our DFT code, r²SCAN+rVV10 single point with independent-particle optics (2 atoms, 7×7×7 k-mesh, 13 empty bands): 12 s on 4 vCPUs (Intel Xeon)", "time_is_shared_with": ["r²SCAN+rVV10 with independent particles and r²SCAN+rVV10's gap", "r²SCAN+rVV10 with independent particles and r²SCAN+rVV10's gap, at long wavelengths"]}, {"method": "r²SCAN+rVV10 with independent particles and r²SCAN+rVV10's gap, at long wavelengths", "program": "our DFT code", "structure_from": "r²SCAN+rVV10", "calculation": "an absorption spectrum", "qualified_as": {"refractive index": "not at the measured wavelength"}, "values": {"refractive index": 1.58}, "vCPU_hours": 0.021, "longest_run": "Our DFT code, r²SCAN+rVV10 single point with independent-particle optics (2 atoms, 7×7×7 k-mesh, 13 empty bands): 12 s on 4 vCPUs (Intel Xeon)", "time_is_shared_with": ["r²SCAN+rVV10 with independent particles and r²SCAN+rVV10's gap", "r²SCAN+rVV10 with independent particles and r²SCAN+rVV10's gap, at 589 nm"]}], "hybrid functionals": [{"method": "B3LYP", "program": "our DFT code", "structure_from": "B3LYP", "calculation": "the dielectric response", "qualified_as": {"refractive index": "of the electrons alone, at long wavelengths; not at the measured wavelength"}, "values": {"static permittivity": 5.32, "electronic permittivity": 2.18, "refractive index": 1.48}, "minus_measured": {"static permittivity": 0.83, "electronic permittivity": -0.01}, "vCPU_hours": 0.46, "longest_run": "Our DFT code, B3LYP DFPT Γ-point phonons with their ground state (2 atoms, 5×5×5 k-mesh): 96 s on 16 vCPUs (Intel Xeon)"}, {"method": "HSE06", "program": "our DFT code", "structure_from": "HSE06", "calculation": "the dielectric response", "qualified_as": {"refractive index": "of the electrons alone, at long wavelengths; not at the measured wavelength"}, "values": {"static permittivity": 5.23, "electronic permittivity": 2.19, "refractive index": 1.48}, "minus_measured": {"static permittivity": 0.74, "electronic permittivity": 0.0}, "vCPU_hours": 0.26, "longest_run": "Our DFT code, HSE06 DFPT permittivity and Born charges with their ground state (2 atoms, 4×4×4 k-mesh, 4×4×4 k-mesh for the field's response in a reduced basis, 3×3×3 k-mesh for the exact exchange in that response): 46 s on 16 vCPUs (Intel Xeon)"}, {"method": "HSE06", "program": "our DFT code", "structure_from": "r²SCAN+rVV10", "calculation": "the electrons' response", "qualified_as": {"electronic permittivity": "on the structure from r²SCAN+rVV10", "refractive index": "on the structure from r²SCAN+rVV10, of the electrons alone, at long wavelengths; not at the measured wavelength"}, "values": {"electronic permittivity": 2.25, "refractive index": 1.5}, "minus_measured": {"electronic permittivity": 0.06}, "vCPU_hours": 0.24, "longest_run": "Our DFT code, HSE06 DFPT permittivity and Born charges with their ground state (2 atoms, 4×4×4 k-mesh, 4×4×4 k-mesh for the field's response in a reduced basis, 3×3×3 k-mesh for the exact exchange in that response): 45 s on 16 vCPUs (Intel Xeon)"}, {"method": "HSE06+D3", "program": "our DFT code", "structure_from": "HSE06+D3", "calculation": "the dielectric response", "qualified_as": {"refractive index": "of the electrons alone, at long wavelengths; not at the measured wavelength"}, "values": {"static permittivity": 4.56, "electronic permittivity": 2.26, "refractive index": 1.5}, "minus_measured": {"static permittivity": 0.07, "electronic permittivity": 0.07}, "vCPU_hours": 0.82, "longest_run": "Our DFT code, HSE06+D3 DFPT Γ-point phonons with their ground state (2 atoms, 6×6×6 k-mesh): 2.0 min on 16 vCPUs (Intel Xeon)"}, {"method": "HSEsol", "program": "our DFT code", "structure_from": "HSEsol", "calculation": "the dielectric response", "qualified_as": {"refractive index": "of the electrons alone, at long wavelengths; not at the measured wavelength"}, "values": {"static permittivity": 4.99, "electronic permittivity": 2.27, "refractive index": 1.51}, "minus_measured": {"static permittivity": 0.5, "electronic permittivity": 0.08}, "vCPU_hours": 0.22, "longest_run": "Our DFT code, HSEsol DFPT Γ-point phonons with their ground state (2 atoms, 5×5×5 k-mesh): 28 s on 16 vCPUs (Intel Xeon)"}, {"method": "PBE0", "program": "our DFT code", "structure_from": "PBE0", "calculation": "the dielectric response", "qualified_as": {"refractive index": "of the electrons alone, at long wavelengths; not at the measured wavelength"}, "values": {"static permittivity": 5.23, "electronic permittivity": 2.19, "refractive index": 1.48}, "minus_measured": {"static permittivity": 0.74, "electronic permittivity": 0.0}, "vCPU_hours": 0.36, "longest_run": "Our DFT code, PBE0 DFPT Γ-point phonons with their ground state (2 atoms, 5×5×5 k-mesh): 51 s on 16 vCPUs (Intel Xeon)"}, {"method": "r²SCAN+rVV10 with independent particles and HSE06's gap", "program": "our DFT code", "structure_from": "r²SCAN+rVV10", "calculation": "an absorption spectrum", "values": {"electronic permittivity": 2.39}, "minus_measured": {"electronic permittivity": 0.2}, "vCPU_hours": 0.087, "longest_run": "Our DFT code, HSE06 single point with band energies (2 atoms, 5×5×5 k-mesh, bands at 2 k-points): 15 s on 16 vCPUs (AMD EPYC)", "time_is_shared_with": ["r²SCAN+rVV10 with independent particles and HSE06's gap, at 589 nm", "r²SCAN+rVV10 with independent particles and HSE06's gap, at long wavelengths"]}, {"method": "r²SCAN+rVV10 with independent particles and HSE06's gap, at 589 nm", "program": "our DFT code", "structure_from": "r²SCAN+rVV10", "calculation": "an absorption spectrum", "qualified_as": {"refractive index": "not at the measured wavelength"}, "values": {"refractive index": 1.56}, "vCPU_hours": 0.087, "longest_run": "Our DFT code, HSE06 single point with band energies (2 atoms, 5×5×5 k-mesh, bands at 2 k-points): 15 s on 16 vCPUs (AMD EPYC)", "time_is_shared_with": ["r²SCAN+rVV10 with independent particles and HSE06's gap", "r²SCAN+rVV10 with independent particles and HSE06's gap, at long wavelengths"]}, {"method": "r²SCAN+rVV10 with independent particles and HSE06's gap, at long wavelengths", "program": "our DFT code", "structure_from": "r²SCAN+rVV10", "calculation": "an absorption spectrum", "qualified_as": {"refractive index": "not at the measured wavelength"}, "values": {"refractive index": 1.54}, "vCPU_hours": 0.087, "longest_run": "Our DFT code, HSE06 single point with band energies (2 atoms, 5×5×5 k-mesh, bands at 2 k-points): 15 s on 16 vCPUs (AMD EPYC)", "time_is_shared_with": ["r²SCAN+rVV10 with independent particles and HSE06's gap", "r²SCAN+rVV10 with independent particles and HSE06's gap, at 589 nm"]}, {"method": "r²SCAN0", "program": "our DFT code", "structure_from": "r²SCAN0", "calculation": "the dielectric response", "qualified_as": {"refractive index": "of the electrons alone, at long wavelengths; not at the measured wavelength"}, "values": {"static permittivity": 4.7, "electronic permittivity": 2.18, "refractive index": 1.48}, "minus_measured": {"static permittivity": 0.21, "electronic permittivity": -0.01}, "vCPU_hours": 0.4, "longest_run": "Our DFT code, r²SCAN0 DFPT permittivity and Born charges with their ground state (2 atoms, 4×4×4 k-mesh): 73 s on 16 vCPUs (Intel Xeon)"}, {"method": "r²SCANh", "program": "our DFT code", "structure_from": "r²SCANh", "calculation": "the dielectric response", "qualified_as": {"refractive index": "of the electrons alone, at long wavelengths; not at the measured wavelength"}, "values": {"static permittivity": 4.71, "electronic permittivity": 2.22, "refractive index": 1.49}, "minus_measured": {"static permittivity": 0.22, "electronic permittivity": 0.03}, "vCPU_hours": 0.15, "longest_run": "Our DFT code, r²SCANh DFPT permittivity and Born charges with their ground state (2 atoms, 4×4×4 k-mesh): 18 s on 16 vCPUs (Intel Xeon)"}], "GW and the Bethe–Salpeter equation": [{"method": "r²SCAN+rVV10 with independent particles and G₀W₀'s gap", "program": "our DFT code", "structure_from": "r²SCAN+rVV10", "calculation": "an absorption spectrum", "values": {"electronic permittivity": 2.19}, "minus_measured": {"electronic permittivity": 0.0}, "vCPU_hours": 0.96, "longest_run": "Our DFT code, G₀W₀@r²SCAN quasiparticle energies with their ground state (2 atoms, 2×2×2 k-mesh, 2,030 bands, 600 eV screening cutoff): 9.6 min on 4 vCPUs (Intel Xeon)", "time_is_shared_with": ["r²SCAN+rVV10 with independent particles and G₀W₀'s gap, at 589 nm", "r²SCAN+rVV10 with independent particles and G₀W₀'s gap, at long wavelengths"]}, {"method": "r²SCAN+rVV10 with independent particles and G₀W₀'s gap, at 589 nm", "program": "our DFT code", "structure_from": "r²SCAN+rVV10", "calculation": "an absorption spectrum", "qualified_as": {"refractive index": "not at the measured wavelength"}, "notes": ["A shift to G₀W₀'s gap, with no excitons to draw the absorption back down, tends to make the index and its dispersion too low, most where the gap is wide."], "values": {"refractive index": 1.49}, "vCPU_hours": 0.96, "longest_run": "Our DFT code, G₀W₀@r²SCAN quasiparticle energies with their ground state (2 atoms, 2×2×2 k-mesh, 2,030 bands, 600 eV screening cutoff): 9.6 min on 4 vCPUs (Intel Xeon)", "time_is_shared_with": ["r²SCAN+rVV10 with independent particles and G₀W₀'s gap", "r²SCAN+rVV10 with independent particles and G₀W₀'s gap, at long wavelengths"]}, {"method": "r²SCAN+rVV10 with independent particles and G₀W₀'s gap, at long wavelengths", "program": "our DFT code", "structure_from": "r²SCAN+rVV10", "calculation": "an absorption spectrum", "qualified_as": {"refractive index": "not at the measured wavelength"}, "notes": ["A shift to G₀W₀'s gap, with no excitons to draw the absorption back down, tends to make the index and its dispersion too low, most where the gap is wide."], "values": {"refractive index": 1.48}, "vCPU_hours": 0.96, "longest_run": "Our DFT code, G₀W₀@r²SCAN quasiparticle energies with their ground state (2 atoms, 2×2×2 k-mesh, 2,030 bands, 600 eV screening cutoff): 9.6 min on 4 vCPUs (Intel Xeon)", "time_is_shared_with": ["r²SCAN+rVV10 with independent particles and G₀W₀'s gap", "r²SCAN+rVV10 with independent particles and G₀W₀'s gap, at 589 nm"]}]}}